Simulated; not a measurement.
{"formula": "ThS2", "space_group": "Pnma", "property": "cell", "units": {"volume": "Å³ per atom", "a": "Å", "b": "Å", "c": "Å"}, "notes": ["The measured volume is a single paper's, mostly at room temperature, and other papers' can differ from it by 1 or 2%.", "A calculated cell leaves out zero-point and thermal expansion, unless its method names them.", "The starting structure is a measured one from the Crystallography Open Database, with 12 atoms in the primitive cell.", "A method without structure_from relaxed the crystal itself. Its time sums all of its runs on this crystal, with any search of magnetic orders. A method with structure_from starts from that ground state, whose runs its time leaves out, and so does one with relaxed_again_from, which then relaxes the crystal by its own method. Runs on elements and free atoms, which many crystals share, are mostly left out too. Machines differ, so like runs' times can differ severalfold. K-points are counted before symmetry."], "measured": [{"quantity": "volume", "value": 22.29, "conditions": "at an unlisted temperature", "source": "Zeitschrift für Naturforschung A 39, 778, 1984; COD 7222862"}, {"quantity": "a", "value": 7.267, "conditions": "at an unlisted temperature", "source": "Zeitschrift für Naturforschung A 39, 778, 1984; COD 7222862"}, {"quantity": "b", "value": 4.273, "conditions": "at an unlisted temperature", "source": "Zeitschrift für Naturforschung A 39, 778, 1984; COD 7222862"}, {"quantity": "c", "value": 8.615, "conditions": "at an unlisted temperature", "source": "Zeitschrift für Naturforschung A 39, 778, 1984; COD 7222862"}], "calculated": {"learned potentials": [{"method": "MACE-MPA-0 (a learned potential that was trained on PBE), at its own relaxed structure and not DFT's", "program": "UPET 0.3.1; MACE 0.3.16; ASE 3.30", "calculation": "a look by learned potentials", "values": {"volume": 22.39}, "minus_measured": {"volume": 0.1}, "vCPU_hours": 0.37, "longest_run": "The learned potentials MACE-MPA-0, PET-MAD, PET-OMat and PET-OMATPES, relaxation in each (32 atoms): 1.9 min on 4 vCPUs (AMD EPYC)", "time_is_shared_with": ["PET-MAD", "PET-OMATPES", "PET-OMat"]}, {"method": "PET-MAD (a learned potential that was trained on r²SCAN), at its own relaxed structure and not DFT's", "program": "UPET 0.3.1; MACE 0.3.16; ASE 3.30", "calculation": "a look by learned potentials", "values": {"volume": 22.25}, "minus_measured": {"volume": -0.04}, "vCPU_hours": 0.37, "longest_run": "The learned potentials MACE-MPA-0, PET-MAD, PET-OMat and PET-OMATPES, relaxation in each (32 atoms): 1.9 min on 4 vCPUs (AMD EPYC)", "time_is_shared_with": ["PET-OMATPES", "PET-OMat", "MACE-MPA-0"]}, {"method": "PET-OMat (a learned potential that was trained on PBE), at its own relaxed structure and not DFT's", "program": "UPET 0.3.1; MACE 0.3.16; ASE 3.30", "calculation": "a look by learned potentials", "values": {"volume": 22.55}, "minus_measured": {"volume": 0.26}, "vCPU_hours": 0.37, "longest_run": "The learned potentials MACE-MPA-0, PET-MAD, PET-OMat and PET-OMATPES, relaxation in each (32 atoms): 1.9 min on 4 vCPUs (AMD EPYC)", "time_is_shared_with": ["PET-MAD", "PET-OMATPES", "MACE-MPA-0"]}, {"method": "PET-OMATPES (a learned potential that was trained on r²SCAN), at its own relaxed structure and not DFT's", "program": "UPET 0.3.1; MACE 0.3.16; ASE 3.30", "calculation": "a look by learned potentials", "values": {"volume": 22.59}, "minus_measured": {"volume": 0.3}, "vCPU_hours": 0.37, "longest_run": "The learned potentials MACE-MPA-0, PET-MAD, PET-OMat and PET-OMATPES, relaxation in each (32 atoms): 1.9 min on 4 vCPUs (AMD EPYC)", "time_is_shared_with": ["PET-MAD", "PET-OMat", "MACE-MPA-0"]}], "the local density approximation": [{"method": "LDA", "program": "our DFT code", "values": {"volume": 21.27, "a": 7.153, "b": 4.194, "c": 8.51}, "minus_measured": {"volume": -1.02, "a": -0.114, "b": -0.079, "c": -0.105}, "volume_above_measured_percent": -4.6, "vCPU_hours": 0.079, "longest_run": "Our DFT code, LDA relaxation (12 atoms, 72 k-points, 5 steps): 10 s on 4 vCPUs (AMD EPYC)"}], "GGAs": [{"method": "AM05", "program": "VASP 6.6.1", "values": {"volume": 21.71, "a": 7.194, "b": 4.23, "c": 8.561}, "minus_measured": {"volume": -0.58, "a": -0.073, "b": -0.043, "c": -0.054}, "volume_above_measured_percent": -2.6}, {"method": "BLYP", "program": "our DFT code", "values": {"volume": 24.11, "a": 7.406, "b": 4.427, "c": 8.823}, "minus_measured": {"volume": 1.82, "a": 0.139, "b": 0.154, "c": 0.208}, "volume_above_measured_percent": 8.1, "vCPU_hours": 0.054, "longest_run": "Our DFT code, BLYP relaxation (12 atoms, 72 k-points, 6 steps): 14 s on 4 vCPUs (AMD EPYC)"}, {"method": "PBE", "program": "VASP 6.6.1", "values": {"volume": 22.6, "a": 7.283, "b": 4.302, "c": 8.656}, "minus_measured": {"volume": 0.31, "a": 0.016, "b": 0.029, "c": 0.041}, "volume_above_measured_percent": 1.4}, {"method": "PBE", "program": "our DFT code", "values": {"volume": 22.56, "a": 7.279, "b": 4.3, "c": 8.649}, "minus_measured": {"volume": 0.27, "a": 0.012, "b": 0.027, "c": 0.034}, "volume_above_measured_percent": 1.2, "vCPU_hours": 0.05, "longest_run": "Our DFT code, PBE relaxation (12 atoms, 72 k-points, 5 steps): 11 s on 4 vCPUs (AMD EPYC)"}, {"method": "PBEsol", "program": "our DFT code", "values": {"volume": 21.65, "a": 7.191, "b": 4.225, "c": 8.553}, "minus_measured": {"volume": -0.64, "a": -0.076, "b": -0.048, "c": -0.062}, "volume_above_measured_percent": -2.9, "vCPU_hours": 0.083, "longest_run": "Our DFT code, PBEsol relaxation (12 atoms, 72 k-points, 5 steps): 10 s on 4 vCPUs (AMD EPYC)"}, {"method": "PBEsol", "program": "VASP 6.6.1", "values": {"volume": 21.69, "a": 7.197, "b": 4.224, "c": 8.564}, "minus_measured": {"volume": -0.6, "a": -0.07, "b": -0.049, "c": -0.051}, "volume_above_measured_percent": -2.7}, {"method": "revPBE", "program": "our DFT code", "values": {"volume": 22.96, "a": 7.311, "b": 4.337, "c": 8.691}, "minus_measured": {"volume": 0.67, "a": 0.044, "b": 0.064, "c": 0.076}, "volume_above_measured_percent": 3.0, "vCPU_hours": 0.054, "longest_run": "Our DFT code, revPBE relaxation (12 atoms, 72 k-points, 5 steps): 13 s on 4 vCPUs (AMD EPYC)"}, {"method": "RPBE", "program": "our DFT code", "values": {"volume": 23.14, "a": 7.323, "b": 4.354, "c": 8.708}, "minus_measured": {"volume": 0.85, "a": 0.056, "b": 0.081, "c": 0.093}, "volume_above_measured_percent": 3.8, "vCPU_hours": 0.052, "longest_run": "Our DFT code, RPBE relaxation (12 atoms, 72 k-points, 5 steps): 13 s on 4 vCPUs (AMD EPYC)"}], "GGAs with dispersion forces": [{"method": "BEEF-vdW", "program": "VASP 6.6.1", "values": {"volume": 22.85, "a": 7.309, "b": 4.323, "c": 8.678}, "minus_measured": {"volume": 0.56, "a": 0.042, "b": 0.05, "c": 0.063}, "volume_above_measured_percent": 2.5}, {"method": "optB86b-vdW", "program": "VASP 6.6.1", "values": {"volume": 22.2, "a": 7.25, "b": 4.26, "c": 8.625}, "minus_measured": {"volume": -0.09, "a": -0.017, "b": -0.013, "c": 0.01}, "volume_above_measured_percent": -0.4}, {"method": "optB88-vdW", "program": "VASP 6.6.1", "values": {"volume": 22.64, "a": 7.297, "b": 4.292, "c": 8.674}, "minus_measured": {"volume": 0.35, "a": 0.03, "b": 0.019, "c": 0.059}, "volume_above_measured_percent": 1.6}, {"method": "rev-vdW-DF2", "program": "VASP 6.6.1", "values": {"volume": 22.23, "a": 7.256, "b": 4.261, "c": 8.63}, "minus_measured": {"volume": -0.06, "a": -0.011, "b": -0.012, "c": 0.015}, "volume_above_measured_percent": -0.3}, {"method": "rVV10", "program": "VASP 6.6.1", "values": {"volume": 23.19, "a": 7.352, "b": 4.334, "c": 8.733}, "minus_measured": {"volume": 0.9, "a": 0.085, "b": 0.061, "c": 0.118}, "volume_above_measured_percent": 4.0}, {"method": "vdW-DF-cx", "program": "VASP 6.6.1", "values": {"volume": 21.89, "a": 7.217, "b": 4.234, "c": 8.596}, "minus_measured": {"volume": -0.4, "a": -0.05, "b": -0.039, "c": -0.019}, "volume_above_measured_percent": -1.8}, {"method": "vdW-DF2", "program": "VASP 6.6.1", "values": {"volume": 24.53, "a": 7.475, "b": 4.436, "c": 8.876}, "minus_measured": {"volume": 2.24, "a": 0.208, "b": 0.163, "c": 0.261}, "volume_above_measured_percent": 10.0}, {"method": "vdW-DF3-opt2", "program": "VASP 6.6.1", "values": {"volume": 22.14, "a": 7.247, "b": 4.251, "c": 8.626}, "minus_measured": {"volume": -0.15, "a": -0.02, "b": -0.022, "c": 0.011}, "volume_above_measured_percent": -0.7}], "meta-GGAs": [{"method": "LAK", "program": "VASP 6.6.1", "values": {"volume": 23.54, "a": 7.363, "b": 4.393, "c": 8.735}, "minus_measured": {"volume": 1.25, "a": 0.096, "b": 0.12, "c": 0.12}, "volume_above_measured_percent": 5.6}, {"method": "MS2", "program": "VASP 6.6.1", "values": {"volume": 22.18, "a": 7.242, "b": 4.266, "c": 8.614}, "minus_measured": {"volume": -0.11, "a": -0.025, "b": -0.007, "c": -0.001}, "volume_above_measured_percent": -0.5}, {"method": "OFR2", "program": "VASP 6.6.1", "values": {"volume": 21.97, "a": 7.222, "b": 4.252, "c": 8.585}, "minus_measured": {"volume": -0.32, "a": -0.045, "b": -0.021, "c": -0.03}, "volume_above_measured_percent": -1.5}, {"method": "revTPSS", "program": "VASP 6.6.1", "values": {"volume": 22.3, "a": 7.269, "b": 4.259, "c": 8.645}, "minus_measured": {"volume": 0.01, "a": 0.002, "b": -0.014, "c": 0.03}, "volume_above_measured_percent": 0.0}, {"method": "r²SCAN", "program": "our DFT code", "values": {"volume": 22.63, "a": 7.287, "b": 4.31, "c": 8.648}, "minus_measured": {"volume": 0.34, "a": 0.02, "b": 0.037, "c": 0.033}, "volume_above_measured_percent": 1.5, "vCPU_hours": 0.1, "longest_run": "Our DFT code, r²SCAN single point (12 atoms, 32 k-points, spin-polarised): 14 s on 4 vCPUs (AMD EPYC)"}, {"method": "r²SCAN", "program": "VASP 6.6.1", "values": {"volume": 22.66, "a": 7.288, "b": 4.311, "c": 8.653}, "minus_measured": {"volume": 0.37, "a": 0.021, "b": 0.038, "c": 0.038}, "volume_above_measured_percent": 1.6}, {"method": "r²SCAN+D4", "program": "our DFT code", "values": {"volume": 22.4, "a": 7.265, "b": 4.291, "c": 8.622}, "minus_measured": {"volume": 0.11, "a": -0.002, "b": 0.018, "c": 0.007}, "volume_above_measured_percent": 0.5, "vCPU_hours": 0.08, "longest_run": "Our DFT code, r²SCAN+D4 single point (12 atoms, 32 k-points, spin-polarised): 11 s on 4 vCPUs (AMD EPYC)"}, {"method": "r²SCAN+rVV10", "program": "our DFT code", "values": {"volume": 22.37, "a": 7.265, "b": 4.285, "c": 8.623}, "minus_measured": {"volume": 0.08, "a": -0.002, "b": 0.012, "c": 0.008}, "volume_above_measured_percent": 0.3, "vCPU_hours": 0.072, "longest_run": "Our DFT code, r²SCAN+rVV10 single point (12 atoms, 32 k-points, spin-polarised): 11 s on 4 vCPUs (AMD EPYC)"}, {"method": "r²SCAN-L", "program": "VASP 6.6.1", "values": {"volume": 22.56, "a": 7.281, "b": 4.296, "c": 8.656}, "minus_measured": {"volume": 0.27, "a": 0.014, "b": 0.023, "c": 0.041}, "volume_above_measured_percent": 1.2}, {"method": "SCAN", "program": "VASP 6.6.1", "values": {"volume": 22.47, "a": 7.268, "b": 4.299, "c": 8.629}, "minus_measured": {"volume": 0.18, "a": 0.001, "b": 0.026, "c": 0.014}, "volume_above_measured_percent": 0.8}], "hybrid functionals": [{"method": "B3LYP", "program": "our DFT code", "values": {"volume": 23.56, "a": 7.365, "b": 4.385, "c": 8.753}, "minus_measured": {"volume": 1.27, "a": 0.098, "b": 0.112, "c": 0.138}, "volume_above_measured_percent": 5.7, "vCPU_hours": 0.55, "longest_run": "Our DFT code, B3LYP relaxation (12 atoms, 45 k-points, 6 steps): 71 s on 16 vCPUs (Intel Xeon)"}, {"method": "HSE06", "program": "our DFT code", "values": {"volume": 22.3, "a": 7.256, "b": 4.284, "c": 8.607}, "minus_measured": {"volume": 0.01, "a": -0.011, "b": 0.011, "c": -0.008}, "volume_above_measured_percent": 0.0, "vCPU_hours": 0.56, "longest_run": "Our DFT code, HSE06 relaxation (12 atoms, 45 k-points, 5 steps): 58 s on 16 vCPUs (AMD EPYC)"}, {"method": "HSE06", "program": "VASP 6.6.1", "values": {"volume": 22.32, "a": 7.248, "b": 4.293, "c": 8.608}, "minus_measured": {"volume": 0.03, "a": -0.019, "b": 0.02, "c": -0.007}, "volume_above_measured_percent": 0.1}, {"method": "HSE06+D3", "program": "our DFT code", "values": {"volume": 21.44, "a": 7.17, "b": 4.213, "c": 8.52}, "minus_measured": {"volume": -0.85, "a": -0.097, "b": -0.06, "c": -0.095}, "volume_above_measured_percent": -3.8, "vCPU_hours": 0.42, "longest_run": "Our DFT code, HSE06+D3 relaxation (12 atoms, 45 k-points, 5 steps): 49 s on 16 vCPUs (AMD EPYC)"}, {"method": "HSEsol", "program": "our DFT code", "values": {"volume": 21.77, "a": 7.207, "b": 4.24, "c": 8.548}, "minus_measured": {"volume": -0.52, "a": -0.06, "b": -0.033, "c": -0.067}, "volume_above_measured_percent": -2.4, "vCPU_hours": 1.4, "longest_run": "Our DFT code, HSEsol relaxation (12 atoms, 45 k-points, 6 steps): 3.4 min on 16 vCPUs (AMD EPYC)"}, {"method": "PBE0", "program": "our DFT code", "values": {"volume": 22.32, "a": 7.254, "b": 4.288, "c": 8.612}, "minus_measured": {"volume": 0.03, "a": -0.013, "b": 0.015, "c": -0.003}, "volume_above_measured_percent": 0.1, "vCPU_hours": 0.54, "longest_run": "Our DFT code, PBE0 relaxation (12 atoms, 45 k-points, 4 steps): 63 s on 16 vCPUs (AMD EPYC)"}, {"method": "r²SCAN0", "program": "our DFT code", "values": {"volume": 22.47, "a": 7.272, "b": 4.3, "c": 8.624}, "minus_measured": {"volume": 0.18, "a": 0.005, "b": 0.027, "c": 0.009}, "volume_above_measured_percent": 0.8, "vCPU_hours": 0.5, "longest_run": "Our DFT code, r²SCAN0 relaxation (12 atoms, 45 k-points, 4 steps): 54 s on 16 vCPUs (Intel Xeon)"}, {"method": "r²SCANh", "program": "our DFT code", "values": {"volume": 22.57, "a": 7.283, "b": 4.307, "c": 8.637}, "minus_measured": {"volume": 0.28, "a": 0.016, "b": 0.034, "c": 0.022}, "volume_above_measured_percent": 1.3, "vCPU_hours": 0.35, "longest_run": "Our DFT code, r²SCANh single point with band energies (12 atoms, 72 k-points, bands at 1 k-point): 31 s on 16 vCPUs (Intel Xeon)"}]}, "without_a_value": [{"methods": ["revPBE+D3 in our DFT code"]}, {"methods": ["r²SCAN+D3 in our DFT code"]}, {"methods": ["r²SCAN in ABINIT"], "why": "Our set-up doesn't run it."}, {"methods": ["PBE+D3 in our DFT code"]}]}